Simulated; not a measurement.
{"formula": "ZnCO3", "space_group": "R-3c", "property": "cell", "units": {"volume": "Å³ per atom", "a": "Å", "c": "Å"}, "notes": ["The measured volume is a single paper's, mostly at room temperature, and other papers' can differ from it by 1 or 2%.", "A calculated cell leaves out zero-point and thermal expansion, unless its method names them.", "The starting structure is a measured one from the Crystallography Open Database, with 10 atoms in the primitive cell.", "A method without structure_from relaxed the crystal itself. Its time sums all of its runs on this crystal, with any search of magnetic orders. A method with structure_from starts from that ground state, whose runs its time leaves out, and so does one with relaxed_again_from, which then relaxes the crystal by its own method. Runs on elements and free atoms, which many crystals share, are mostly left out too. Machines differ, so like runs' times can differ severalfold. K-points are counted before symmetry."], "measured": [{"quantity": "volume", "value": 9.39, "conditions": "at an unlisted temperature", "source": "American Mineralogist 46, 1283, 1961; COD 9000099"}, {"quantity": "a", "value": 4.653, "conditions": "at an unlisted temperature", "source": "American Mineralogist 46, 1283, 1961; COD 9000099"}, {"quantity": "c", "value": 15.025, "conditions": "at an unlisted temperature", "source": "American Mineralogist 46, 1283, 1961; COD 9000099"}], "calculated": {"learned potentials": [{"method": "MACE-MPA-0 (a learned potential that was trained on PBE), at its own relaxed structure and not DFT's", "program": "UPET 0.3.1; MACE 0.3.16; ASE 3.30", "calculation": "a look by learned potentials", "values": {"volume": 9.87}, "minus_measured": {"volume": 0.48}, "vCPU_hours": 0.46, "longest_run": "The learned potentials MACE-MPA-0, PET-MAD, PET-OMat and PET-OMATPES, relaxation in each (8 atoms): 48 s on 4 vCPUs (AMD EPYC)", "time_is_shared_with": ["PET-MAD", "PET-OMATPES", "PET-OMat"]}, {"method": "PET-MAD (a learned potential that was trained on r²SCAN), at its own relaxed structure and not DFT's", "program": "UPET 0.3.1; MACE 0.3.16; ASE 3.30", "calculation": "a look by learned potentials", "values": {"volume": 9.34}, "minus_measured": {"volume": -0.05}, "vCPU_hours": 0.46, "longest_run": "The learned potentials MACE-MPA-0, PET-MAD, PET-OMat and PET-OMATPES, relaxation in each (8 atoms): 48 s on 4 vCPUs (AMD EPYC)", "time_is_shared_with": ["PET-OMATPES", "PET-OMat", "MACE-MPA-0"]}, {"method": "PET-OMat (a learned potential that was trained on PBE), at its own relaxed structure and not DFT's", "program": "UPET 0.3.1; MACE 0.3.16; ASE 3.30", "calculation": "a look by learned potentials", "values": {"volume": 9.81}, "minus_measured": {"volume": 0.42}, "vCPU_hours": 0.46, "longest_run": "The learned potentials MACE-MPA-0, PET-MAD, PET-OMat and PET-OMATPES, relaxation in each (8 atoms): 48 s on 4 vCPUs (AMD EPYC)", "time_is_shared_with": ["PET-MAD", "PET-OMATPES", "MACE-MPA-0"]}, {"method": "PET-OMATPES (a learned potential that was trained on r²SCAN), at its own relaxed structure and not DFT's", "program": "UPET 0.3.1; MACE 0.3.16; ASE 3.30", "calculation": "a look by learned potentials", "values": {"volume": 9.35}, "minus_measured": {"volume": -0.04}, "vCPU_hours": 0.46, "longest_run": "The learned potentials MACE-MPA-0, PET-MAD, PET-OMat and PET-OMATPES, relaxation in each (8 atoms): 48 s on 4 vCPUs (AMD EPYC)", "time_is_shared_with": ["PET-MAD", "PET-OMat", "MACE-MPA-0"]}], "the local density approximation": [{"method": "LDA", "program": "our DFT code", "values": {"volume": 8.91, "a": 4.606, "c": 14.549}, "minus_measured": {"volume": -0.48, "a": -0.047, "c": -0.476}, "volume_above_measured_percent": -5.1, "vCPU_hours": 0.02, "longest_run": "Our DFT code, LDA relaxation (10 atoms, 100 k-points, 5 steps): 5 s on 4 vCPUs (AMD EPYC)"}], "GGAs": [{"method": "AM05", "program": "VASP 6.6.1", "values": {"volume": 9.41, "a": 4.663, "c": 15}, "minus_measured": {"volume": 0.02, "a": 0.01, "c": -0.025}, "volume_above_measured_percent": 0.2}, {"method": "BLYP", "program": "our DFT code", "values": {"volume": 10.09, "a": 4.752, "c": 15.484}, "minus_measured": {"volume": 0.7, "a": 0.099, "c": 0.459}, "volume_above_measured_percent": 7.5, "vCPU_hours": 0.022, "longest_run": "Our DFT code, BLYP relaxation (10 atoms, 100 k-points, 8 steps): 9 s on 4 vCPUs (AMD EPYC)"}, {"method": "PBE", "program": "VASP 6.6.1", "values": {"volume": 9.78, "a": 4.711, "c": 15.264}, "minus_measured": {"volume": 0.39, "a": 0.058, "c": 0.239}, "volume_above_measured_percent": 4.1}, {"method": "PBE", "program": "our DFT code", "values": {"volume": 9.78, "a": 4.711, "c": 15.265}, "minus_measured": {"volume": 0.39, "a": 0.058, "c": 0.24}, "volume_above_measured_percent": 4.1, "vCPU_hours": 0.021, "longest_run": "Our DFT code, PBE relaxation (10 atoms, 100 k-points, 7 steps): 7 s on 4 vCPUs (AMD EPYC)"}, {"method": "PBEsol", "program": "our DFT code", "values": {"volume": 9.31, "a": 4.655, "c": 14.885}, "minus_measured": {"volume": -0.08, "a": 0.002, "c": -0.14}, "volume_above_measured_percent": -0.9, "vCPU_hours": 0.018, "longest_run": "Our DFT code, PBEsol relaxation (10 atoms, 100 k-points, 4 steps): 4 s on 4 vCPUs (AMD EPYC)"}, {"method": "PBEsol", "program": "VASP 6.6.1", "values": {"volume": 9.33, "a": 4.656, "c": 14.905}, "minus_measured": {"volume": -0.06, "a": 0.003, "c": -0.12}, "volume_above_measured_percent": -0.7}, {"method": "revPBE", "program": "our DFT code", "values": {"volume": 10.1, "a": 4.747, "c": 15.536}, "minus_measured": {"volume": 0.71, "a": 0.094, "c": 0.511}, "volume_above_measured_percent": 7.6, "vCPU_hours": 0.023, "longest_run": "Our DFT code, revPBE relaxation (10 atoms, 100 k-points, 8 steps): 9 s on 4 vCPUs (AMD EPYC)"}, {"method": "RPBE", "program": "our DFT code", "values": {"volume": 10.22, "a": 4.76, "c": 15.631}, "minus_measured": {"volume": 0.83, "a": 0.107, "c": 0.606}, "volume_above_measured_percent": 8.9, "vCPU_hours": 0.026, "longest_run": "Our DFT code, RPBE relaxation (10 atoms, 100 k-points, 9 steps): 10 s on 4 vCPUs (AMD EPYC)"}, {"method": "PBEsol, at 300 K with vibrations, on the crystal relaxed again in that", "program": "Our DFT code; the learned potential PET-OMAD; the learned potential PET-MAD; the learned potential PET-OMat", "relaxed_again_from": "r²SCAN", "calculation": "quasi-harmonic phonons", "notes": ["Learned potentials only chose its wavevectors and screened its stability."], "values": {"volume": 9.46}, "details": {"volume": "and 9.31 without them"}, "minus_measured": {"volume": 0.07}, "vCPU_hours": 0.41, "longest_run": "Our DFT code, PBEsol single point (20 atoms, 60 k-points): 10 s on 4 vCPUs (AMD EPYC)"}], "GGAs with dispersion forces": [{"method": "BEEF-vdW", "program": "VASP 6.6.1", "values": {"volume": 9.91, "a": 4.728, "c": 15.362}, "minus_measured": {"volume": 0.52, "a": 0.075, "c": 0.337}, "volume_above_measured_percent": 5.6}, {"method": "optB86b-vdW", "program": "VASP 6.6.1", "values": {"volume": 9.46, "a": 4.682, "c": 14.958}, "minus_measured": {"volume": 0.07, "a": 0.029, "c": -0.067}, "volume_above_measured_percent": 0.8}, {"method": "optB88-vdW", "program": "VASP 6.6.1", "values": {"volume": 9.55, "a": 4.694, "c": 15.017}, "minus_measured": {"volume": 0.16, "a": 0.041, "c": -0.008}, "volume_above_measured_percent": 1.7}, {"method": "PBE+D3", "program": "our DFT code", "values": {"volume": 9.58, "a": 4.694, "c": 15.06}, "minus_measured": {"volume": 0.19, "a": 0.041, "c": 0.035}, "volume_above_measured_percent": 2.0, "vCPU_hours": 0.02, "longest_run": "Our DFT code, PBE+D3 relaxation (10 atoms, 100 k-points, 5 steps): 5 s on 4 vCPUs (AMD EPYC)"}, {"method": "rev-vdW-DF2", "program": "VASP 6.6.1", "values": {"volume": 9.5, "a": 4.686, "c": 14.987}, "minus_measured": {"volume": 0.11, "a": 0.033, "c": -0.038}, "volume_above_measured_percent": 1.2}, {"method": "revPBE+D3", "program": "our DFT code", "values": {"volume": 9.65, "a": 4.71, "c": 15.072}, "minus_measured": {"volume": 0.26, "a": 0.057, "c": 0.047}, "volume_above_measured_percent": 2.8, "vCPU_hours": 0.022, "longest_run": "Our DFT code, revPBE+D3 relaxation (10 atoms, 100 k-points, 5 steps): 5 s on 4 vCPUs (AMD EPYC)"}, {"method": "rVV10", "program": "VASP 6.6.1", "values": {"volume": 9.71, "a": 4.719, "c": 15.113}, "minus_measured": {"volume": 0.32, "a": 0.066, "c": 0.088}, "volume_above_measured_percent": 3.4}, {"method": "vdW-DF-cx", "program": "VASP 6.6.1", "values": {"volume": 9.37, "a": 4.669, "c": 14.894}, "minus_measured": {"volume": -0.02, "a": 0.016, "c": -0.131}, "volume_above_measured_percent": -0.2}, {"method": "vdW-DF2", "program": "VASP 6.6.1", "values": {"volume": 10.17, "a": 4.777, "c": 15.437}, "minus_measured": {"volume": 0.78, "a": 0.124, "c": 0.412}, "volume_above_measured_percent": 8.3}, {"method": "vdW-DF3-opt2", "program": "VASP 6.6.1", "values": {"volume": 9.43, "a": 4.679, "c": 14.913}, "minus_measured": {"volume": 0.04, "a": 0.026, "c": -0.112}, "volume_above_measured_percent": 0.4}], "meta-GGAs": [{"method": "LAK", "program": "VASP 6.6.1", "values": {"volume": 9.54, "a": 4.677, "c": 15.102}, "minus_measured": {"volume": 0.15, "a": 0.024, "c": 0.077}, "volume_above_measured_percent": 1.6}, {"method": "MS2", "program": "VASP 6.6.1", "values": {"volume": 9.3, "a": 4.643, "c": 14.938}, "minus_measured": {"volume": -0.09, "a": -0.01, "c": -0.087}, "volume_above_measured_percent": -1.0}, {"method": "revTPSS", "program": "VASP 6.6.1", "values": {"volume": 9.48, "a": 4.675, "c": 15.031}, "minus_measured": {"volume": 0.09, "a": 0.022, "c": 0.006}, "volume_above_measured_percent": 1.0}, {"method": "r²SCAN", "program": "our DFT code", "values": {"volume": 9.34, "a": 4.651, "c": 14.962}, "minus_measured": {"volume": -0.05, "a": -0.002, "c": -0.063}, "volume_above_measured_percent": -0.5, "vCPU_hours": 0.03, "longest_run": "Our DFT code, r²SCAN single point (10 atoms, 100 k-points, spin-polarised): 7 s on 4 vCPUs (AMD EPYC)"}, {"method": "r²SCAN", "program": "VASP 6.6.1", "values": {"volume": 9.35, "a": 4.652, "c": 14.968}, "minus_measured": {"volume": -0.04, "a": -0.001, "c": -0.057}, "volume_above_measured_percent": -0.4}, {"method": "r²SCAN", "program": "ABINIT 10.8.3", "values": {"volume": 9.35, "a": 4.652, "c": 14.963}, "minus_measured": {"volume": -0.04, "a": -0.001, "c": -0.062}, "volume_above_measured_percent": -0.5}, {"method": "r²SCAN+D3", "program": "our DFT code", "values": {"volume": 9.26, "a": 4.644, "c": 14.881}, "minus_measured": {"volume": -0.13, "a": -0.009, "c": -0.144}, "volume_above_measured_percent": -1.4, "vCPU_hours": 0.032, "longest_run": "Our DFT code, r²SCAN+D3 single point (10 atoms, 100 k-points, spin-polarised): 7 s on 4 vCPUs (AMD EPYC)"}, {"method": "r²SCAN+D4", "program": "our DFT code", "values": {"volume": 9.25, "a": 4.641, "c": 14.885}, "minus_measured": {"volume": -0.14, "a": -0.012, "c": -0.14}, "volume_above_measured_percent": -1.5, "vCPU_hours": 0.036, "longest_run": "Our DFT code, r²SCAN+D4 relaxation (10 atoms, 100 k-points, 6 steps): 11 s on 4 vCPUs (AMD EPYC)"}, {"method": "r²SCAN+rVV10", "program": "our DFT code", "values": {"volume": 9.23, "a": 4.64, "c": 14.845}, "minus_measured": {"volume": -0.16, "a": -0.013, "c": -0.18}, "volume_above_measured_percent": -1.7, "vCPU_hours": 0.059, "longest_run": "Our DFT code, r²SCAN+rVV10 relaxation (10 atoms, 100 k-points, 6 steps): 18 s on 4 vCPUs (AMD EPYC)"}, {"method": "SCAN", "program": "VASP 6.6.1", "values": {"volume": 9.26, "a": 4.64, "c": 14.903}, "minus_measured": {"volume": -0.13, "a": -0.013, "c": -0.122}, "volume_above_measured_percent": -1.4}, {"method": "r²SCAN, at 300 K with vibrations", "program": "Our DFT code; the learned potential PET-OMAD; the learned potential PET-MAD; the learned potential PET-OMat", "structure_from": "r²SCAN", "calculation": "quasi-harmonic phonons", "notes": ["Learned potentials only chose its wavevectors and screened its stability."], "values": {"volume": 9.48}, "details": {"volume": "and 9.34 without them"}, "minus_measured": {"volume": 0.09}, "vCPU_hours": 0.72, "longest_run": "Our DFT code, r²SCAN single point (20 atoms, 60 k-points): 26 s on 4 vCPUs (AMD EPYC)"}], "hybrid functionals": [{"method": "B3LYP", "program": "our DFT code", "values": {"volume": 9.72, "a": 4.694, "c": 15.278}, "minus_measured": {"volume": 0.33, "a": 0.041, "c": 0.253}, "volume_above_measured_percent": 3.5, "vCPU_hours": 0.13, "longest_run": "Our DFT code, B3LYP relaxation (10 atoms, 50 k-points, 6 steps): 12 s on 16 vCPUs (AMD EPYC)"}, {"method": "HSE06", "program": "our DFT code", "values": {"volume": 9.47, "a": 4.657, "c": 15.12}, "minus_measured": {"volume": 0.08, "a": 0.004, "c": 0.095}, "volume_above_measured_percent": 0.8, "vCPU_hours": 0.22, "longest_run": "Our DFT code, HSE06 relaxation (10 atoms, 50 k-points, 4 steps): 29 s on 16 vCPUs (Intel Xeon)"}, {"method": "HSE06", "program": "VASP 6.6.1", "values": {"volume": 9.46, "a": 4.658, "c": 15.111}, "minus_measured": {"volume": 0.07, "a": 0.005, "c": 0.086}, "volume_above_measured_percent": 0.8}, {"method": "HSE06+D3", "program": "our DFT code", "values": {"volume": 9.3, "a": 4.643, "c": 14.951}, "minus_measured": {"volume": -0.09, "a": -0.01, "c": -0.074}, "volume_above_measured_percent": -0.9, "vCPU_hours": 0.28, "longest_run": "Our DFT code, HSE06 single point with band energies (10 atoms, 4×4×4 k-mesh, bands at 2 k-points): 27 s on 16 vCPUs (Intel Xeon)"}, {"method": "HSEsol", "program": "our DFT code", "values": {"volume": 9.14, "a": 4.619, "c": 14.838}, "minus_measured": {"volume": -0.25, "a": -0.034, "c": -0.187}, "volume_above_measured_percent": -2.7, "vCPU_hours": 0.25, "longest_run": "Our DFT code, HSEsol relaxation (10 atoms, 50 k-points, 4 steps): 39 s on 16 vCPUs (Intel Xeon)"}, {"method": "PBE0", "program": "our DFT code", "values": {"volume": 9.45, "a": 4.656, "c": 15.099}, "minus_measured": {"volume": 0.06, "a": 0.003, "c": 0.074}, "volume_above_measured_percent": 0.6, "vCPU_hours": 0.15, "longest_run": "Our DFT code, PBE0 relaxation (10 atoms, 50 k-points, 6 steps): 12 s on 16 vCPUs (AMD EPYC)"}, {"method": "r²SCAN0", "program": "our DFT code", "values": {"volume": 9.2, "a": 4.622, "c": 14.922}, "minus_measured": {"volume": -0.19, "a": -0.031, "c": -0.103}, "volume_above_measured_percent": -2.0, "vCPU_hours": 0.13, "longest_run": "Our DFT code, r²SCAN0 relaxation (10 atoms, 50 k-points, 6 steps): 12 s on 16 vCPUs (AMD EPYC)"}, {"method": "r²SCANh", "program": "our DFT code", "values": {"volume": 9.28, "a": 4.639, "c": 14.943}, "minus_measured": {"volume": -0.11, "a": -0.014, "c": -0.082}, "volume_above_measured_percent": -1.2, "vCPU_hours": 0.11, "longest_run": "Our DFT code, r²SCANh relaxation (10 atoms, 50 k-points, 6 steps): 10 s on 16 vCPUs (AMD EPYC)"}], "quantum Monte Carlo and coupled clusters": [{"method": "AFQMC", "program": "Our DFT code; VASP 6.6.1", "structure_from": "r²SCAN", "calculation": "AFQMC on the volume", "qualified_as": {"volume": "in a supercell of 10 atoms, carried to the infinite crystal by the RPA"}, "uncertainty_of_the_calculation": {"volume": 0.11}, "notes": ["Our DFT code calculated the energy by auxiliary-field quantum Monte Carlo (AFQMC) at 8.45, 9.34 and 10.32 Å³ per atom, in a supercell of 10 atoms at one k-point, with a basis made from PBEsol's orbitals. VASP carried it to the infinite crystal by the random-phase approximation (RPA) on Hartree–Fock orbitals. The cell's shape changes as it does under a slight pressure in r²SCAN. At each volume, r²SCAN relaxed the atoms."], "values": {"volume": 9.37}, "minus_measured": {"volume": -0.02}}]}, "without_a_value": [{"methods": ["r²SCAN-L in VASP"], "why": "Our set-up doesn't run it."}, {"methods": ["OFR2 in VASP"], "why": "Our set-up doesn't run it."}]}